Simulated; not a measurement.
{"formula": "YCo3B2", "space_group": "P6/mmm", "property": "cell", "units": {"volume": "Å³ per atom", "a": "Å", "c": "Å"}, "notes": ["The measured volume is a single paper's, mostly at room temperature, and other papers' can differ from it by 1 or 2%.", "A calculated cell leaves out zero-point and thermal expansion, unless its method names them.", "The starting structure is a measured one from the Crystallography Open Database, with 6 atoms in the primitive cell.", "Each ground state has the lowest of a few collinear magnetic orders, which needn't be the real crystal's.", "A method without structure_from relaxed the crystal itself. Its time sums all of its runs on this crystal, with any search of magnetic orders. A method with structure_from starts from that ground state, whose runs its time leaves out, and so does one with relaxed_again_from, which then relaxes the crystal by its own method. Runs on elements and free atoms, which many crystals share, are mostly left out too. Machines differ, so like runs' times can differ severalfold. K-points are counted before symmetry."], "measured": [{"quantity": "volume", "value": 11.18, "conditions": "at an unlisted temperature", "source": "Ido et al., Journal of Applied Physics, 1994; COD 1510628"}, {"quantity": "a", "value": 5.051, "conditions": "at an unlisted temperature", "source": "Ido et al., Journal of Applied Physics, 1994; COD 1510628"}, {"quantity": "c", "value": 3.035, "conditions": "at an unlisted temperature", "source": "Ido et al., Journal of Applied Physics, 1994; COD 1510628"}], "calculated": {"the local density approximation": [{"method": "LDA", "program": "our DFT code", "values": {"volume": 10.24, "a": 4.907, "c": 2.948}, "minus_measured": {"volume": -0.94, "a": -0.144, "c": -0.087}, "volume_above_measured_percent": -8.3, "magnetic_order": "none", "vCPU_hours": 0.18, "longest_run": "Our DFT code, LDA single point (12 atoms, 384 k-points, spin-polarised, light settings): 61 s on 4 vCPUs (Intel Xeon)"}], "GGAs": [{"method": "BLYP", "program": "our DFT code", "values": {"volume": 11.31, "a": 5.072, "c": 3.045}, "minus_measured": {"volume": 0.13, "a": 0.021, "c": 0.01}, "volume_above_measured_percent": 1.2, "magnetic_order": "none", "vCPU_hours": 0.17, "longest_run": "Our DFT code, BLYP single point (12 atoms, 288 k-points, spin-polarised, light settings): 25 s on 4 vCPUs (AMD EPYC)"}, {"method": "PBE", "program": "our DFT code", "values": {"volume": 10.88, "a": 5.006, "c": 3.009}, "minus_measured": {"volume": -0.3, "a": -0.045, "c": -0.026}, "volume_above_measured_percent": -2.6, "magnetic_order": "none", "vCPU_hours": 0.17, "longest_run": "Our DFT code, PBE single point (12 atoms, 288 k-points, spin-polarised, light settings): 35 s on 4 vCPUs (Intel Xeon)"}, {"method": "PBEsol", "program": "our DFT code", "values": {"volume": 10.52, "a": 4.949, "c": 2.978}, "minus_measured": {"volume": -0.66, "a": -0.102, "c": -0.057}, "volume_above_measured_percent": -5.8, "magnetic_order": "none", "vCPU_hours": 0.14, "longest_run": "Our DFT code, PBEsol single point (12 atoms, 288 k-points, spin-polarised, light settings): 22 s on 4 vCPUs (AMD EPYC)"}, {"method": "revPBE", "program": "our DFT code", "values": {"volume": 11.06, "a": 5.031, "c": 3.026}, "minus_measured": {"volume": -0.12, "a": -0.02, "c": -0.009}, "volume_above_measured_percent": -1.1, "magnetic_order": "none", "vCPU_hours": 0.23, "longest_run": "Our DFT code, revPBE single point (12 atoms, 288 k-points, spin-polarised, light settings): 65 s on 4 vCPUs (Intel Xeon)"}, {"method": "RPBE", "program": "our DFT code", "values": {"volume": 11.12, "a": 5.041, "c": 3.032}, "minus_measured": {"volume": -0.06, "a": -0.01, "c": -0.003}, "volume_above_measured_percent": -0.5, "magnetic_order": "none", "vCPU_hours": 0.2, "longest_run": "Our DFT code, RPBE single point (12 atoms, 294 k-points, spin-polarised, light settings): 36 s on 4 vCPUs (Intel Xeon)"}], "GGAs with dispersion forces": [{"method": "BEEF-vdW", "program": "VASP 6.6.1", "values": {"volume": 10.99, "a": 5.014, "c": 3.029}, "minus_measured": {"volume": -0.19, "a": -0.037, "c": -0.006}, "volume_above_measured_percent": -1.7, "magnetic_order": "none"}, {"method": "optB86b-vdW", "program": "VASP 6.6.1", "values": {"volume": 10.74, "a": 4.966, "c": 3.017}, "minus_measured": {"volume": -0.44, "a": -0.085, "c": -0.018}, "volume_above_measured_percent": -3.9, "magnetic_order": "none"}, {"method": "PBE+D3", "program": "our DFT code", "values": {"volume": 10.59, "a": 4.963, "c": 2.977}, "minus_measured": {"volume": -0.59, "a": -0.088, "c": -0.058}, "volume_above_measured_percent": -5.3, "magnetic_order": "none", "vCPU_hours": 0.15, "longest_run": "Our DFT code, PBE+D3 single point (12 atoms, 288 k-points, spin-polarised, light settings): 25 s on 4 vCPUs (AMD EPYC)"}, {"method": "rev-vdW-DF2", "program": "VASP 6.6.1", "values": {"volume": 10.75, "a": 4.968, "c": 3.017}, "minus_measured": {"volume": -0.43, "a": -0.083, "c": -0.018}, "volume_above_measured_percent": -3.8, "magnetic_order": "none"}, {"method": "revPBE+D3", "program": "our DFT code", "values": {"volume": 10.48, "a": 4.949, "c": 2.966}, "minus_measured": {"volume": -0.7, "a": -0.102, "c": -0.069}, "volume_above_measured_percent": -6.2, "magnetic_order": "none", "vCPU_hours": 0.17, "longest_run": "Our DFT code, revPBE+D3 single point (12 atoms, 288 k-points, spin-polarised, light settings): 25 s on 4 vCPUs (AMD EPYC)"}, {"method": "rVV10", "program": "VASP 6.6.1", "values": {"volume": 11.04, "a": 5.02, "c": 3.036}, "minus_measured": {"volume": -0.14, "a": -0.031, "c": 0.001}, "volume_above_measured_percent": -1.2, "magnetic_order": "none"}, {"method": "vdW-DF-cx", "program": "VASP 6.6.1", "values": {"volume": 10.64, "a": 4.952, "c": 3.007}, "minus_measured": {"volume": -0.54, "a": -0.099, "c": -0.028}, "volume_above_measured_percent": -4.8, "magnetic_order": "none"}, {"method": "vdW-DF2", "program": "VASP 6.6.1", "values": {"volume": 11.52, "a": 5.096, "c": 3.074}, "minus_measured": {"volume": 0.34, "a": 0.045, "c": 0.039}, "volume_above_measured_percent": 3.1, "magnetic_order": "none"}, {"method": "vdW-DF3-opt2", "program": "VASP 6.6.1", "values": {"volume": 10.71, "a": 4.963, "c": 3.013}, "minus_measured": {"volume": -0.47, "a": -0.088, "c": -0.022}, "volume_above_measured_percent": -4.1, "magnetic_order": "none"}], "meta-GGAs": [{"method": "LAK", "program": "VASP 6.6.1", "values": {"volume": 11.3, "a": 5.115, "c": 2.992}, "minus_measured": {"volume": 0.12, "a": 0.064, "c": -0.043}, "volume_above_measured_percent": 1.1, "magnetic_order": "antiferromagnetic, undecided"}, {"method": "MS2", "program": "VASP 6.6.1", "notes": ["In our tests on magnetic metals, MS2's runs in VASP on one structure settled in states up to 0.17 eV per atom apart."], "values": {"volume": 10.74, "a": 5.032, "c": 2.938}, "minus_measured": {"volume": -0.44, "a": -0.019, "c": -0.097}, "volume_above_measured_percent": -3.9, "magnetic_order": "antiferromagnetic"}, {"method": "revTPSS", "program": "VASP 6.6.1", "values": {"volume": 10.56, "a": 4.95, "c": 2.985}, "minus_measured": {"volume": -0.62, "a": -0.101, "c": -0.05}, "volume_above_measured_percent": -5.5, "magnetic_order": "none"}, {"method": "r²SCAN", "program": "our DFT code", "values": {"volume": 10.75, "a": 5.032, "c": 2.942}, "minus_measured": {"volume": -0.43, "a": -0.019, "c": -0.093}, "volume_above_measured_percent": -3.8, "magnetic_order": "antiferromagnetic", "vCPU_hours": 0.8, "H100_GPU_hours": 0.0012, "longest_run": "Our DFT code, r²SCAN relaxation (12 atoms, 850 k-points, spin-polarised, 5 steps): 5.7 min on 4 vCPUs (AMD EPYC 7R13)"}, {"method": "r²SCAN", "program": "VASP 6.6.1", "values": {"volume": 10.75, "a": 5.032, "c": 2.943}, "minus_measured": {"volume": -0.43, "a": -0.019, "c": -0.092}, "volume_above_measured_percent": -3.8, "magnetic_order": "antiferromagnetic"}, {"method": "r²SCAN+D3", "program": "our DFT code", "values": {"volume": 10.61, "a": 5.011, "c": 2.928}, "minus_measured": {"volume": -0.57, "a": -0.04, "c": -0.107}, "volume_above_measured_percent": -5.1, "magnetic_order": "antiferromagnetic", "vCPU_hours": 0.52, "longest_run": "Our DFT code, r²SCAN+D3 single point (12 atoms, 288 k-points, spin-polarised, light settings): 59 s on 4 vCPUs (AMD EPYC)"}, {"method": "r²SCAN+D4", "program": "our DFT code", "values": {"volume": 10.65, "a": 5.017, "c": 2.933}, "minus_measured": {"volume": -0.53, "a": -0.034, "c": -0.102}, "volume_above_measured_percent": -4.7, "magnetic_order": "antiferromagnetic", "vCPU_hours": 0.54, "longest_run": "Our DFT code, r²SCAN+D4 single point (12 atoms, 288 k-points, spin-polarised, light settings): 50 s on 4 vCPUs (AMD EPYC)"}, {"method": "r²SCAN+rVV10", "program": "our DFT code", "values": {"volume": 10.67, "a": 5.019, "c": 2.935}, "minus_measured": {"volume": -0.51, "a": -0.032, "c": -0.1}, "volume_above_measured_percent": -4.5, "magnetic_order": "antiferromagnetic", "vCPU_hours": 0.94, "longest_run": "Our DFT code, r²SCAN+rVV10 single point (12 atoms, 288 k-points, spin-polarised, light settings): 60 s on 16 vCPUs (AMD EPYC)"}], "hybrid functionals": [{"method": "B3LYP", "program": "our DFT code", "values": {"volume": 11.15, "a": 5.112, "c": 2.957}, "minus_measured": {"volume": -0.03, "a": 0.061, "c": -0.078}, "volume_above_measured_percent": -0.2, "magnetic_order": "antiferromagnetic", "vCPU_hours": 20, "longest_run": "Our DFT code, B3LYP relaxation (12 atoms, 162 k-points, spin-polarised, 6 steps): 25 min on 16 vCPUs (AMD EPYC)"}, {"method": "HSE06+D3", "program": "our DFT code", "values": {"volume": 10.53, "a": 5.015, "c": 2.902}, "minus_measured": {"volume": -0.65, "a": -0.036, "c": -0.133}, "volume_above_measured_percent": -5.7, "magnetic_order": "antiferromagnetic", "vCPU_hours": 11, "longest_run": "Our DFT code, HSE06+D3 relaxation (12 atoms, 162 k-points, spin-polarised, 5 steps): 20 min on 16 vCPUs (AMD EPYC)"}, {"method": "HSEsol", "program": "our DFT code", "values": {"volume": 10.6, "a": 5.023, "c": 2.911}, "minus_measured": {"volume": -0.58, "a": -0.028, "c": -0.124}, "volume_above_measured_percent": -5.1, "magnetic_order": "antiferromagnetic", "vCPU_hours": 14, "longest_run": "Our DFT code, HSEsol relaxation (12 atoms, 162 k-points, spin-polarised, 5 steps): 23 min on 16 vCPUs (AMD EPYC)"}, {"method": "r²SCAN0", "program": "our DFT code", "values": {"volume": 11.49, "a": 5.192, "c": 2.953}, "minus_measured": {"volume": 0.31, "a": 0.141, "c": -0.082}, "volume_above_measured_percent": 2.8, "magnetic_order": "antiferromagnetic", "vCPU_hours": 26, "longest_run": "Our DFT code, r²SCAN0 relaxation (12 atoms, 162 k-points, spin-polarised, 6 steps): 32 min on 16 vCPUs (AMD EPYC)"}, {"method": "r²SCANh", "program": "our DFT code", "values": {"volume": 10.82, "a": 5.054, "c": 2.934}, "minus_measured": {"volume": -0.36, "a": 0.003, "c": -0.101}, "volume_above_measured_percent": -3.2, "magnetic_order": "antiferromagnetic", "vCPU_hours": 11, "longest_run": "Our DFT code, r²SCANh relaxation (12 atoms, 162 k-points, spin-polarised, 5 steps): 11 min on 16 vCPUs (AMD EPYC)"}]}, "without_a_value": [{"methods": ["HSE06 in our DFT code", "PBE0 in our DFT code"], "why": "It gave no result. The electrons did not reach self-consistency."}, {"methods": ["AM05 in VASP"], "why": "Our set-up doesn't run it."}, {"methods": ["optB88-vdW in VASP"], "why": "Our set-up doesn't run it."}, {"methods": ["PBE+U in our DFT code"], "why": "Our set-up doesn't run it: PBE+U's Hubbard U and elements' energies were fitted to oxides, and don't hold in an alloy."}, {"methods": ["SCAN in VASP"], "why": "Our set-up doesn't run it."}, {"methods": ["OFR2 in VASP"], "why": "Our set-up doesn't run it."}]}